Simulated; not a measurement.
{"formula": "Al", "space_group": "Fm-3m", "property": "thermal expansion", "units": {"linear thermal expansion": "10⁻⁶/K"}, "notes": ["The starting structure is a measured one from the Crystallography Open Database, with 1 atom in the primitive cell.", "A method without structure_from relaxed the crystal itself. Its time sums all of its runs on this crystal, with any search of magnetic orders. A method with structure_from starts from that ground state, whose runs its time leaves out, and so does one with relaxed_again_from, which then relaxes the crystal by its own method. Runs on elements and free atoms, which many crystals share, are mostly left out too. Machines differ, so like runs' times can differ severalfold. K-points are counted before symmetry."], "notes_on_several_methods": [{"methods": "all", "note": "This first-order formula was chosen here over the full quasi-harmonic one because it matched measured expansions better, and this crystal may have been among those compared."}], "measured": [{"quantity": "linear thermal expansion", "value": 23, "conditions": "at 293 K, from a compilation of the literature", "source": "assessed by Corruccini and Gniewek, NBS Monograph 29, 1961"}, {"quantity": "Grüneisen parameter", "value": 2.2, "conditions": "from expansion, compressibility and heat capacity", "source": "assessed by Murali et al., arXiv:1504.03537, 2015"}], "calculated": {"learned potentials": [{"method": "PET-MAD, quasi-harmonic to first order, on a structure that the potential relaxed and DFT didn't, at 300 K", "program": "the learned potential PET-MAD", "relaxed_again_from": "r²SCAN", "calculation": "quasi-harmonic phonons in a learned potential", "values": {"linear thermal expansion": 16.6, "Grüneisen parameter": 1.71}, "minus_measured": {"linear thermal expansion": -6.4, "Grüneisen parameter": -0.49}, "vCPU_hours": 0.052, "longest_run": "The learned potential PET-MAD, relaxation, and quasi-harmonic phonons in supercells (1-atom unit cell): 34 s on 4 vCPUs (AMD EPYC)"}, {"method": "PET-OMAD, quasi-harmonic to first order, on a structure that the potential relaxed and DFT didn't, at 300 K", "program": "the learned potential PET-OMAD", "relaxed_again_from": "r²SCAN", "calculation": "quasi-harmonic phonons in a learned potential", "values": {"linear thermal expansion": 20.6, "Grüneisen parameter": 2.01}, "minus_measured": {"linear thermal expansion": -2.4, "Grüneisen parameter": -0.19}, "vCPU_hours": 0.041, "longest_run": "The learned potential PET-OMAD, relaxation, and quasi-harmonic phonons in supercells (1-atom unit cell): 26 s on 4 vCPUs (AMD EPYC)"}, {"method": "PET-OMat, quasi-harmonic to first order, on a structure that the potential relaxed and DFT didn't, at 300 K", "program": "the learned potential PET-OMat", "relaxed_again_from": "r²SCAN", "calculation": "quasi-harmonic phonons in a learned potential", "values": {"linear thermal expansion": 21.1, "Grüneisen parameter": 1.94}, "minus_measured": {"linear thermal expansion": -1.9, "Grüneisen parameter": -0.26}, "vCPU_hours": 0.037, "longest_run": "The learned potential PET-OMat, relaxation, and quasi-harmonic phonons in supercells (1-atom unit cell): 23 s on 4 vCPUs (AMD EPYC)"}], "GGAs": [{"method": "PBEsol, quasi-harmonic to first order, at 300 K, on the crystal relaxed again in that", "program": "The DFT code; the learned potential PET-OMAD; the learned potential PET-MAD; the learned potential PET-OMat", "relaxed_again_from": "r²SCAN", "calculation": "quasi-harmonic phonons", "notes": ["Learned potentials only chose its wavevectors and screened its stability."], "values": {"linear thermal expansion": 20.4, "Grüneisen parameter": 2.06}, "minus_measured": {"linear thermal expansion": -2.6, "Grüneisen parameter": -0.14}, "vCPU_hours": 0.13, "longest_run": "PBEsol single point (6 atoms, 288 k-points): 5 s on 4 vCPUs (AMD EPYC)"}], "meta-GGAs": [{"method": "r²SCAN, quasi-harmonic to first order, at 300 K", "program": "The DFT code; the learned potential PET-OMAD; the learned potential PET-MAD; the learned potential PET-OMat", "structure_from": "r²SCAN", "calculation": "quasi-harmonic phonons", "notes": ["Learned potentials only chose its wavevectors and screened its stability.", "In our test the first-order coefficient in plain r²SCAN was 14 to 32% too low for Li, Na, K, Mg and Al."], "values": {"linear thermal expansion": 17.0, "Grüneisen parameter": 1.94}, "minus_measured": {"linear thermal expansion": -6.0, "Grüneisen parameter": -0.26}, "vCPU_hours": 0.3, "longest_run": "r²SCAN single point (6 atoms, 288 k-points): 24 s on 4 vCPUs (Intel Xeon)"}]}}